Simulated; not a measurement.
{"formula": "KF", "space_group": "Fm-3m", "property": "cell", "units": {"volume": "Å³ per atom", "a": "Å"}, "notes": ["The measured volume is a single paper's, mostly at room temperature, and other papers' can differ from it by 1 or 2%.", "A calculated cell leaves out zero-point and thermal expansion, unless its method names them.", "The starting structure is a measured one from the Crystallography Open Database, with 2 atoms in the primitive cell.", "A method without structure_from relaxed the crystal itself. Its time sums all of its runs on this crystal, with any search of magnetic orders. A method with structure_from starts from that ground state, whose runs its time leaves out, and so does one with relaxed_again_from, which then relaxes the crystal by its own method. Runs on elements and free atoms, which many crystals share, are mostly left out too. Machines differ, so like runs' times can differ severalfold. K-points are counted before symmetry."], "measured": [{"quantity": "volume", "value": 19.11, "conditions": "at an unlisted temperature", "source": "Wyckoff, Crystal Structures, volume 1, 1963; COD 9008652"}, {"quantity": "a", "value": 5.347, "conditions": "at an unlisted temperature", "source": "Wyckoff, Crystal Structures, volume 1, 1963; COD 9008652"}], "calculated": {"learned potentials": [{"method": "MACE-MPA-0 (a learned potential that was trained on PBE), at its own relaxed structure and not DFT's", "program": "UPET 0.3.1; MACE 0.3.16; ASE 3.30", "calculation": "a look by learned potentials", "values": {"volume": 19.93}, "minus_measured": {"volume": 0.82}, "vCPU_hours": 0.13, "longest_run": "The learned potentials MACE-MPA-0, PET-MAD, PET-OMat and PET-OMATPES, relaxation in each (1 atom): 32 s on 4 vCPUs (AMD EPYC)", "time_is_shared_with": ["PET-MAD", "PET-OMATPES", "PET-OMat"]}, {"method": "PET-MAD (a learned potential that was trained on r²SCAN), at its own relaxed structure and not DFT's", "program": "UPET 0.3.1; MACE 0.3.16; ASE 3.30", "calculation": "a look by learned potentials", "values": {"volume": 18.8}, "minus_measured": {"volume": -0.31}, "vCPU_hours": 0.13, "longest_run": "The learned potentials MACE-MPA-0, PET-MAD, PET-OMat and PET-OMATPES, relaxation in each (1 atom): 32 s on 4 vCPUs (AMD EPYC)", "time_is_shared_with": ["PET-OMATPES", "PET-OMat", "MACE-MPA-0"]}, {"method": "PET-OMat (a learned potential that was trained on PBE), at its own relaxed structure and not DFT's", "program": "UPET 0.3.1; MACE 0.3.16; ASE 3.30", "calculation": "a look by learned potentials", "values": {"volume": 19.91}, "minus_measured": {"volume": 0.8}, "vCPU_hours": 0.13, "longest_run": "The learned potentials MACE-MPA-0, PET-MAD, PET-OMat and PET-OMATPES, relaxation in each (1 atom): 32 s on 4 vCPUs (AMD EPYC)", "time_is_shared_with": ["PET-MAD", "PET-OMATPES", "MACE-MPA-0"]}, {"method": "PET-OMATPES (a learned potential that was trained on r²SCAN), at its own relaxed structure and not DFT's", "program": "UPET 0.3.1; MACE 0.3.16; ASE 3.30", "calculation": "a look by learned potentials", "values": {"volume": 18.8}, "minus_measured": {"volume": -0.31}, "vCPU_hours": 0.13, "longest_run": "The learned potentials MACE-MPA-0, PET-MAD, PET-OMat and PET-OMATPES, relaxation in each (1 atom): 32 s on 4 vCPUs (AMD EPYC)", "time_is_shared_with": ["PET-MAD", "PET-OMat", "MACE-MPA-0"]}], "the local density approximation": [{"method": "LDA", "program": "our DFT code", "values": {"volume": 17.2, "a": 5.163}, "minus_measured": {"volume": -1.91, "a": -0.184}, "volume_above_measured_percent": -10.0, "vCPU_hours": 0.0056, "longest_run": "Our DFT code, LDA single point (2 atoms, 6×6×6 k-mesh, spin-polarised): 1 s on 4 vCPUs (Intel Xeon)"}], "GGAs": [{"method": "AM05", "program": "VASP 6.6.1", "values": {"volume": 19.39, "a": 5.373}, "minus_measured": {"volume": 0.28, "a": 0.026}, "volume_above_measured_percent": 1.5}, {"method": "BLYP", "program": "our DFT code", "values": {"volume": 20.35, "a": 5.46}, "minus_measured": {"volume": 1.24, "a": 0.113}, "volume_above_measured_percent": 6.5, "vCPU_hours": 0.0056, "longest_run": "Our DFT code, BLYP single point (2 atoms, 6×6×6 k-mesh, spin-polarised): 1 s on 4 vCPUs (Intel Xeon)"}, {"method": "PBE", "program": "VASP 6.6.1", "values": {"volume": 19.84, "a": 5.414}, "minus_measured": {"volume": 0.73, "a": 0.067}, "volume_above_measured_percent": 3.8}, {"method": "PBE", "program": "our DFT code", "values": {"volume": 19.91, "a": 5.421}, "minus_measured": {"volume": 0.8, "a": 0.074}, "volume_above_measured_percent": 4.2, "vCPU_hours": 0.01, "longest_run": "Our DFT code, PBE relaxation (2 atoms, 6×6×6 k-mesh, 4 steps): 3 s on 4 vCPUs (Intel Xeon)"}, {"method": "PBEsol", "program": "our DFT code", "values": {"volume": 18.69, "a": 5.307}, "minus_measured": {"volume": -0.42, "a": -0.04}, "volume_above_measured_percent": -2.2, "vCPU_hours": 0.0056, "longest_run": "Our DFT code, PBEsol single point (2 atoms, 6×6×6 k-mesh, spin-polarised): 1 s on 4 vCPUs (Intel Xeon)"}, {"method": "PBEsol", "program": "VASP 6.6.1", "values": {"volume": 18.65, "a": 5.304}, "minus_measured": {"volume": -0.46, "a": -0.043}, "volume_above_measured_percent": -2.4}, {"method": "revPBE", "program": "our DFT code", "values": {"volume": 21.41, "a": 5.554}, "minus_measured": {"volume": 2.3, "a": 0.207}, "volume_above_measured_percent": 12.1, "vCPU_hours": 0.0067, "longest_run": "Our DFT code, revPBE relaxation (2 atoms, 6×6×6 k-mesh, 5 steps): 2 s on 4 vCPUs (Intel Xeon)"}, {"method": "RPBE", "program": "our DFT code", "values": {"volume": 21.75, "a": 5.583}, "minus_measured": {"volume": 2.64, "a": 0.236}, "volume_above_measured_percent": 13.8, "vCPU_hours": 0.0067, "longest_run": "Our DFT code, RPBE relaxation (2 atoms, 6×6×6 k-mesh, 5 steps): 2 s on 4 vCPUs (Intel Xeon)"}, {"method": "PBEsol, at 300 K with vibrations, on the crystal relaxed again in that", "program": "Our DFT code; the learned potential PET-OMAD; the learned potential PET-MAD; the learned potential PET-OMat", "relaxed_again_from": "r²SCAN", "calculation": "quasi-harmonic phonons", "notes": ["Learned potentials only chose its wavevectors and screened its stability."], "values": {"volume": 19.37}, "details": {"volume": "and 18.69 without them"}, "minus_measured": {"volume": 0.26}, "vCPU_hours": 0.18, "longest_run": "Our DFT code, PBEsol single point (8 atoms, 60 k-points): 5 s on 4 vCPUs (Intel Xeon)"}], "GGAs with dispersion forces": [{"method": "BEEF-vdW", "program": "VASP 6.6.1", "values": {"volume": 20.72, "a": 5.493}, "minus_measured": {"volume": 1.61, "a": 0.146}, "volume_above_measured_percent": 8.4}, {"method": "optB86b-vdW", "program": "VASP 6.6.1", "values": {"volume": 18.87, "a": 5.324}, "minus_measured": {"volume": -0.24, "a": -0.023}, "volume_above_measured_percent": -1.3}, {"method": "optB88-vdW", "program": "VASP 6.6.1", "values": {"volume": 18.79, "a": 5.317}, "minus_measured": {"volume": -0.32, "a": -0.03}, "volume_above_measured_percent": -1.7}, {"method": "PBE+D3", "program": "our DFT code", "values": {"volume": 19.1, "a": 5.346}, "minus_measured": {"volume": -0.01, "a": -0.001}, "volume_above_measured_percent": -0.1, "vCPU_hours": 0.014, "longest_run": "Our DFT code, PBE+D3 relaxation (2 atoms, 6×6×6 k-mesh, 3 steps): 5 s on 4 vCPUs (Intel Xeon)"}, {"method": "rev-vdW-DF2", "program": "VASP 6.6.1", "values": {"volume": 18.98, "a": 5.335}, "minus_measured": {"volume": -0.13, "a": -0.012}, "volume_above_measured_percent": -0.7}, {"method": "revPBE+D3", "program": "our DFT code", "values": {"volume": 19.79, "a": 5.41}, "minus_measured": {"volume": 0.68, "a": 0.063}, "volume_above_measured_percent": 3.6, "vCPU_hours": 0.0078, "longest_run": "Our DFT code, revPBE+D3 relaxation (2 atoms, 6×6×6 k-mesh, 4 steps): 2 s on 4 vCPUs (Intel Xeon)"}, {"method": "rVV10", "program": "VASP 6.6.1", "values": {"volume": 18.74, "a": 5.312}, "minus_measured": {"volume": -0.37, "a": -0.035}, "volume_above_measured_percent": -1.9}, {"method": "vdW-DF-cx", "program": "VASP 6.6.1", "values": {"volume": 19.16, "a": 5.352}, "minus_measured": {"volume": 0.05, "a": 0.005}, "volume_above_measured_percent": 0.3}, {"method": "vdW-DF2", "program": "VASP 6.6.1", "values": {"volume": 19.61, "a": 5.393}, "minus_measured": {"volume": 0.5, "a": 0.046}, "volume_above_measured_percent": 2.6}, {"method": "vdW-DF3-opt2", "program": "VASP 6.6.1", "values": {"volume": 18.73, "a": 5.311}, "minus_measured": {"volume": -0.38, "a": -0.036}, "volume_above_measured_percent": -2.0}], "meta-GGAs": [{"method": "LAK", "program": "VASP 6.6.1", "values": {"volume": 18.36, "a": 5.276}, "minus_measured": {"volume": -0.75, "a": -0.071}, "volume_above_measured_percent": -3.9}, {"method": "MS2", "program": "VASP 6.6.1", "values": {"volume": 18.94, "a": 5.331}, "minus_measured": {"volume": -0.17, "a": -0.016}, "volume_above_measured_percent": -0.9}, {"method": "revTPSS", "program": "VASP 6.6.1", "values": {"volume": 19.57, "a": 5.39}, "minus_measured": {"volume": 0.46, "a": 0.043}, "volume_above_measured_percent": 2.4}, {"method": "r²SCAN", "program": "our DFT code", "values": {"volume": 18.8, "a": 5.318}, "minus_measured": {"volume": -0.31, "a": -0.029}, "volume_above_measured_percent": -1.6, "vCPU_hours": 0.0067, "longest_run": "Our DFT code, r²SCAN single point (2 atoms, 6×6×6 k-mesh, spin-polarised): 2 s on 4 vCPUs (Intel Xeon 6975P-C)"}, {"method": "r²SCAN", "program": "VASP 6.6.1", "values": {"volume": 18.77, "a": 5.315}, "minus_measured": {"volume": -0.34, "a": -0.032}, "volume_above_measured_percent": -1.8}, {"method": "r²SCAN", "program": "ABINIT 10.8.3", "values": {"volume": 18.93, "a": 5.33}, "minus_measured": {"volume": -0.18, "a": -0.017}, "volume_above_measured_percent": -0.9}, {"method": "r²SCAN+D3", "program": "our DFT code", "values": {"volume": 18.44, "a": 5.284}, "minus_measured": {"volume": -0.67, "a": -0.063}, "volume_above_measured_percent": -3.5, "vCPU_hours": 0.0067, "longest_run": "Our DFT code, r²SCAN+D3 single point (2 atoms, 6×6×6 k-mesh, spin-polarised): 1 s on 4 vCPUs (Intel Xeon)"}, {"method": "r²SCAN+D4", "program": "our DFT code", "values": {"volume": 18.67, "a": 5.306}, "minus_measured": {"volume": -0.44, "a": -0.041}, "volume_above_measured_percent": -2.3, "vCPU_hours": 0.0067, "longest_run": "Our DFT code, r²SCAN+D4 relaxation (2 atoms, 6×6×6 k-mesh, 3 steps): 2 s on 4 vCPUs (Intel Xeon)"}, {"method": "r²SCAN+rVV10", "program": "our DFT code", "values": {"volume": 18.4, "a": 5.28}, "minus_measured": {"volume": -0.71, "a": -0.067}, "volume_above_measured_percent": -3.7, "vCPU_hours": 0.01, "longest_run": "Our DFT code, r²SCAN+rVV10 relaxation (2 atoms, 6×6×6 k-mesh, 5 steps): 4 s on 4 vCPUs (Intel Xeon)"}, {"method": "r²SCAN-L", "program": "VASP 6.6.1", "values": {"volume": 18.7, "a": 5.309}, "minus_measured": {"volume": -0.41, "a": -0.038}, "volume_above_measured_percent": -2.1}, {"method": "SCAN", "program": "VASP 6.6.1", "values": {"volume": 18.45, "a": 5.285}, "minus_measured": {"volume": -0.66, "a": -0.062}, "volume_above_measured_percent": -3.4}, {"method": "r²SCAN, at 300 K with vibrations", "program": "Our DFT code; the learned potential PET-OMAD; the learned potential PET-MAD; the learned potential PET-OMat", "structure_from": "r²SCAN", "calculation": "quasi-harmonic phonons", "notes": ["Learned potentials only chose its wavevectors and screened its stability."], "values": {"volume": 19.4}, "details": {"volume": "and 18.80 without them"}, "minus_measured": {"volume": 0.29}, "vCPU_hours": 0.29, "longest_run": "Our DFT code, r²SCAN single point (8 atoms, 72 k-points): 17 s on 4 vCPUs (Intel Xeon)"}], "hybrid functionals": [{"method": "B3LYP", "program": "our DFT code", "values": {"volume": 19.63, "a": 5.395}, "minus_measured": {"volume": 0.52, "a": 0.048}, "volume_above_measured_percent": 2.7, "vCPU_hours": 0.046, "longest_run": "Our DFT code, B3LYP relaxation (2 atoms, 4×4×4 k-mesh, 3 steps): 5 s on 16 vCPUs (Intel Xeon)"}, {"method": "HSE06", "program": "our DFT code", "values": {"volume": 19.34, "a": 5.369}, "minus_measured": {"volume": 0.23, "a": 0.022}, "volume_above_measured_percent": 1.2, "vCPU_hours": 0.067, "longest_run": "Our DFT code, HSE06 single point with band energies (2 atoms, 5×5×5 k-mesh, bands at 2 k-points): 9 s on 16 vCPUs (Intel Xeon)"}, {"method": "HSE06", "program": "VASP 6.6.1", "values": {"volume": 19.34, "a": 5.368}, "minus_measured": {"volume": 0.23, "a": 0.021}, "volume_above_measured_percent": 1.2}, {"method": "HSE06+D3", "program": "our DFT code", "values": {"volume": 18.26, "a": 5.267}, "minus_measured": {"volume": -0.85, "a": -0.08}, "volume_above_measured_percent": -4.4, "vCPU_hours": 0.051, "longest_run": "Our DFT code, HSE06+D3 relaxation (2 atoms, 5×5×5 k-mesh, 3 steps): 6 s on 16 vCPUs (Intel Xeon)"}, {"method": "HSEsol", "program": "our DFT code", "values": {"volume": 18.44, "a": 5.284}, "minus_measured": {"volume": -0.67, "a": -0.063}, "volume_above_measured_percent": -3.5, "vCPU_hours": 0.041, "longest_run": "Our DFT code, HSEsol relaxation (2 atoms, 4×4×4 k-mesh, 3 steps): 4 s on 16 vCPUs (Intel Xeon)"}, {"method": "PBE0", "program": "our DFT code", "values": {"volume": 19.3, "a": 5.365}, "minus_measured": {"volume": 0.19, "a": 0.018}, "volume_above_measured_percent": 1.0, "vCPU_hours": 0.04, "longest_run": "Our DFT code, PBE0 single point with band energies (2 atoms, 5×5×5 k-mesh, bands at 2 k-points): 4 s on 16 vCPUs (Intel Xeon)"}, {"method": "r²SCAN0", "program": "our DFT code", "values": {"volume": 18.58, "a": 5.297}, "minus_measured": {"volume": -0.53, "a": -0.05}, "volume_above_measured_percent": -2.8, "vCPU_hours": 0.042, "longest_run": "Our DFT code, r²SCAN0 relaxation (2 atoms, 4×4×4 k-mesh, 3 steps): 4 s on 16 vCPUs (Intel Xeon)"}, {"method": "r²SCANh", "program": "our DFT code", "values": {"volume": 18.71, "a": 5.31}, "minus_measured": {"volume": -0.4, "a": -0.037}, "volume_above_measured_percent": -2.1, "vCPU_hours": 0.036, "longest_run": "Our DFT code, r²SCANh relaxation (2 atoms, 4×4×4 k-mesh, 3 steps): 3 s on 16 vCPUs (Intel Xeon)"}], "quantum Monte Carlo and coupled clusters": [{"method": "AFQMC", "program": "Our DFT code; VASP 6.6.1", "structure_from": "r²SCAN", "calculation": "AFQMC on the volume", "qualified_as": {"volume": "in a supercell of 8 atoms, carried to the infinite crystal by the RPA"}, "uncertainty_of_the_calculation": {"volume": 0.24}, "notes": ["Our DFT code calculated the energy by auxiliary-field quantum Monte Carlo (AFQMC) at 17.01, 18.80 and 20.78 Å³ per atom, in a supercell of 8 atoms at one k-point, with a basis made from PBEsol's orbitals. VASP carried it to the infinite crystal by the random-phase approximation (RPA) on Hartree–Fock orbitals."], "values": {"volume": 18.7}, "minus_measured": {"volume": -0.41}}]}, "without_a_value": [{"methods": ["OFR2 in VASP"], "why": "Our set-up doesn't run it."}]}